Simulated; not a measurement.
{"formula": "LuPO4", "space_group": "I4_1/amd", "property": "thermal expansion", "units": {"linear thermal expansion along c": "10⁻⁶/K", "linear thermal expansion in the basal plane": "10⁻⁶/K"}, "notes": ["The starting structure is a measured one from the Crystallography Open Database, with 12 atoms in the primitive cell.", "A method without structure_from relaxed the crystal itself. Its time sums all of its runs on this crystal, with any search of magnetic orders. A method with structure_from starts from that ground state, whose runs its time leaves out, and so does one with relaxed_again_from, which then relaxes the crystal by its own method. Runs on elements and free atoms, which many crystals share, are mostly left out too. Machines differ, so like runs' times can differ severalfold. K-points are counted before symmetry."], "notes_on_several_methods": [{"methods": "all", "note": "This first-order formula was chosen here over the full quasi-harmonic one because it matched measured expansions better, and this crystal may have been among those compared."}], "measured": [{"quantity": "linear thermal expansion along c", "value": 7.2, "conditions": "along c, from 298 to 1,273 K, by x-ray diffraction, on a powder", "source": "Patwe et al., American Mineralogist, 2009", "remark": "Expansion usually quickens as a crystal warms, so a value that takes in higher temperatures tends to lie above the one at 300 K."}, {"quantity": "linear thermal expansion in the basal plane", "value": 6, "conditions": "in the basal plane, from 298 to 1,273 K, by x-ray diffraction, on a powder", "source": "Patwe et al., American Mineralogist, 2009", "remark": "Expansion usually quickens as a crystal warms, so a value that takes in higher temperatures tends to lie above the one at 300 K."}], "calculated": {"learned potentials": [{"method": "PET-MAD, quasi-harmonic to first order, on a structure that the potential relaxed and DFT didn't, at 300 K", "program": "the learned potential PET-MAD", "relaxed_again_from": "r²SCAN", "calculation": "quasi-harmonic phonons in a learned potential", "values": {"linear thermal expansion along c": 6.39, "linear thermal expansion in the basal plane": 4.78}, "vCPU_hours": 0.16, "longest_run": "The learned potential PET-MAD, relaxation, and quasi-harmonic phonons in supercells (12-atom unit cell): 2.2 min on 4 vCPUs (AMD EPYC)", "notes_on_the_results": {"notes": ["The axes are those of its cell in I4_1/amd, with a = 6.79 and c = 5.95 Å. The values along them are very unsure: the length of our pulls alone can part two equivalent directions by 10 × 10⁻⁶/K, as it did when hcp Zr was treated as orthorhombic. It leaves out electrons, spins, defects, melting and other changes of phase, and any anharmonicity beyond the modes' shift with strain."]}}, {"method": "PET-OMat, quasi-harmonic to first order, on a structure that the potential relaxed and DFT didn't, at 300 K", "program": "the learned potential PET-OMat", "relaxed_again_from": "r²SCAN", "calculation": "quasi-harmonic phonons in a learned potential", "values": {"linear thermal expansion along c": 8.36, "linear thermal expansion in the basal plane": 3.26}, "vCPU_hours": 0.12, "longest_run": "The learned potential PET-OMat, relaxation, and quasi-harmonic phonons in supercells (12-atom unit cell): 96 s on 4 vCPUs (AMD EPYC)", "notes_on_the_results": {"notes": ["The axes are those of its cell in I4_1/amd, with a = 6.83 and c = 5.96 Å. The values along them are very unsure: the length of our pulls alone can part two equivalent directions by 10 × 10⁻⁶/K, as it did when hcp Zr was treated as orthorhombic. It leaves out electrons, spins, defects, melting and other changes of phase, and any anharmonicity beyond the modes' shift with strain."]}}], "GGAs": [{"method": "PBEsol, quasi-harmonic to first order, at 300 K, on the crystal relaxed again in that", "program": "The DFT code; the learned potential PET-MAD; the learned potential PET-OMat", "relaxed_again_from": "r²SCAN", "calculation": "quasi-harmonic phonons", "notes": ["Learned potentials only chose its wavevectors and screened its stability."], "values": {"linear thermal expansion along c": 5.6, "linear thermal expansion in the basal plane": 4.79}, "vCPU_hours": 3.7, "longest_run": "PBEsol single point (48 atoms, 16 k-points): 42 s on 4 vCPUs (Intel Xeon)"}], "meta-GGAs": [{"method": "r²SCAN, quasi-harmonic to first order, at 300 K", "program": "The DFT code; the learned potential PET-MAD; the learned potential PET-OMat", "structure_from": "r²SCAN", "calculation": "quasi-harmonic phonons", "notes": ["Learned potentials only chose its wavevectors and screened its stability."], "values": {"linear thermal expansion along c": 5.24, "linear thermal expansion in the basal plane": 4.61}, "vCPU_hours": 7.7, "longest_run": "r²SCAN single point (48 atoms, 16 k-points): 43 s on 16 vCPUs (Intel Xeon)"}]}, "without_a_value": [{"methods": ["quasi-harmonic phonons in a learned potential (potential: PET-OMAD), on r²SCAN"]}]}